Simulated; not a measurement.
{"formula": "CeO2", "space_group": "Fm-3m", "property": "permittivity and refractive index", "units": {}, "notes": ["A static permittivity can change greatly with temperature where a phonon is soft.", "The starting structure is a measured one from the Crystallography Open Database, with 3 atoms in the primitive cell.", "A method without structure_from relaxed the crystal itself. Its time sums all of its runs on this crystal, with any search of magnetic orders. A method with structure_from starts from that ground state, whose runs its time leaves out, and so does one with relaxed_again_from, which then relaxes the crystal by its own method. Runs on elements and free atoms, which many crystals share, are mostly left out too. Machines differ, so like runs' times can differ severalfold. K-points are counted before symmetry."], "notes_on_several_methods": [{"methods": ["r²SCAN with independent particles and r²SCAN's gap", "r²SCAN with spin–orbit coupling, by independent particles and with the shift to HSE06's gap", "r²SCAN with independent particles and HSE06's gap", "r²SCAN with independent particles and G₀W₀'s gap"], "note": "r²SCAN misplaces the f levels of Ce, so the transitions from or to them are unreliable."}], "measured": [{"quantity": "static permittivity", "value": 23, "conditions": "at about 94% of the theoretical density, at room temperature, by microwave dielectric resonance, on a polycrystal", "source": "Santha et al., Journal of the American Ceramic Society, 2004"}, {"quantity": "electronic permittivity", "value": 5.31, "conditions": "by optical transmission and reflection, on a quasi-single crystal", "source": "quoted by Zhang et al., Chemistry of Materials, 2022"}], "calculated": {"the local density approximation": [{"method": "LDA", "program": "our DFT code", "structure_from": "LDA", "calculation": "the dielectric response", "values": {"static permittivity": 26.8, "electronic permittivity": 7.72}, "minus_measured": {"static permittivity": 3.8, "electronic permittivity": 2.41}, "vCPU_hours": 0.034, "longest_run": "Our DFT code, LDA DFPT Γ-point phonons, permittivity and Born charges with their ground state (3 atoms, 7×7×7 k-mesh, 8×8×8 k-mesh for the field's response in a reduced basis): 31 s on 4 vCPUs (Intel Xeon)"}], "GGAs": [{"method": "BLYP", "program": "our DFT code", "structure_from": "BLYP", "calculation": "the dielectric response", "values": {"static permittivity": 32.9, "electronic permittivity": 7.97}, "minus_measured": {"static permittivity": 9.9, "electronic permittivity": 2.66}, "vCPU_hours": 0.016, "longest_run": "Our DFT code, BLYP DFPT Γ-point phonons, permittivity and Born charges with their ground state (3 atoms, 7×7×7 k-mesh, 8×8×8 k-mesh for the field's response in a reduced basis): 14 s on 4 vCPUs (Intel Xeon)"}, {"method": "PBE", "program": "our DFT code", "structure_from": "PBE", "calculation": "the dielectric response", "values": {"static permittivity": 31.7, "electronic permittivity": 7.86}, "minus_measured": {"static permittivity": 8.7, "electronic permittivity": 2.55}, "vCPU_hours": 0.018, "longest_run": "Our DFT code, PBE DFPT Γ-point phonons, permittivity and Born charges with their ground state (3 atoms, 7×7×7 k-mesh, 8×8×8 k-mesh for the field's response in a reduced basis): 16 s on 4 vCPUs (Intel Xeon)"}, {"method": "PBEsol", "program": "our DFT code", "structure_from": "PBEsol", "calculation": "the dielectric response", "values": {"static permittivity": 28.7, "electronic permittivity": 7.77}, "minus_measured": {"static permittivity": 5.7, "electronic permittivity": 2.46}, "vCPU_hours": 0.036, "longest_run": "Our DFT code, PBEsol DFPT Γ-point phonons, permittivity and Born charges with their ground state (3 atoms, 7×7×7 k-mesh, 8×8×8 k-mesh for the field's response in a reduced basis): 32 s on 4 vCPUs (Intel Xeon)"}, {"method": "PBEsol, on the structure from r²SCAN", "program": "our DFT code", "structure_from": "r²SCAN", "calculation": "the electrons' response", "values": {"electronic permittivity": 7.86}, "minus_measured": {"electronic permittivity": 2.55}, "vCPU_hours": 0.012, "longest_run": "Our DFT code, PBEsol DFPT permittivity and Born charges with their ground state (3 atoms, 7×7×7 k-mesh, 8×8×8 k-mesh for the field's response in a reduced basis): 9 s on 4 vCPUs (Intel Xeon)"}, {"method": "revPBE", "program": "our DFT code", "structure_from": "revPBE", "calculation": "the dielectric response", "values": {"static permittivity": 34.1, "electronic permittivity": 7.94}, "minus_measured": {"static permittivity": 11.1, "electronic permittivity": 2.63}, "vCPU_hours": 0.014, "longest_run": "Our DFT code, revPBE DFPT Γ-point phonons, permittivity and Born charges with their ground state (3 atoms, 7×7×7 k-mesh, 8×8×8 k-mesh for the field's response in a reduced basis): 13 s on 4 vCPUs (Intel Xeon)"}, {"method": "RPBE", "program": "our DFT code", "structure_from": "RPBE", "calculation": "the dielectric response", "values": {"static permittivity": 35.1, "electronic permittivity": 7.97}, "minus_measured": {"static permittivity": 12.1, "electronic permittivity": 2.66}, "vCPU_hours": 0.046, "longest_run": "Our DFT code, RPBE DFPT Γ-point phonons, permittivity and Born charges with their ground state (3 atoms, 7×7×7 k-mesh, 8×8×8 k-mesh for the field's response in a reduced basis): 41 s on 4 vCPUs (Intel Xeon)"}], "GGAs with dispersion forces": [{"method": "PBE+D3", "program": "our DFT code", "structure_from": "PBE+D3", "calculation": "the dielectric response", "values": {"static permittivity": 29.8, "electronic permittivity": 7.78}, "minus_measured": {"static permittivity": 6.8, "electronic permittivity": 2.47}, "vCPU_hours": 0.019, "longest_run": "Our DFT code, PBE+D3 DFPT Γ-point phonons, permittivity and Born charges with their ground state (3 atoms, 7×7×7 k-mesh, 8×8×8 k-mesh for the field's response in a reduced basis): 17 s on 4 vCPUs (Intel Xeon)"}, {"method": "revPBE+D3", "program": "our DFT code", "structure_from": "revPBE+D3", "calculation": "the dielectric response", "values": {"static permittivity": 30.0, "electronic permittivity": 7.77}, "minus_measured": {"static permittivity": 7.0, "electronic permittivity": 2.46}, "vCPU_hours": 0.033, "longest_run": "Our DFT code, revPBE+D3 DFPT Γ-point phonons, permittivity and Born charges with their ground state (3 atoms, 7×7×7 k-mesh, 8×8×8 k-mesh for the field's response in a reduced basis): 30 s on 4 vCPUs (Intel Xeon)"}], "meta-GGAs": [{"method": "r²SCAN", "program": "our DFT code", "structure_from": "r²SCAN", "calculation": "the dielectric response", "values": {"static permittivity": 28.5, "electronic permittivity": 6.93}, "minus_measured": {"static permittivity": 5.5, "electronic permittivity": 1.62}, "vCPU_hours": 0.15, "longest_run": "Our DFT code, r²SCAN DFPT Γ-point phonons, permittivity and Born charges with their ground state (3 atoms, 7×7×7 k-mesh, 8×8×8 k-mesh for the field's response in a reduced basis): 2.2 min on 4 vCPUs (Intel Xeon)"}, {"method": "r²SCAN", "program": "VASP 6.6.1", "structure_from": "r²SCAN", "calculation": "the dielectric response", "notes": ["VASP calculated the response to a field from finite fields, and the vibrations at Γ from displacements in r²SCAN, for the crystal as our DFT code relaxed it."], "values": {"static permittivity": 28.1, "electronic permittivity": 7.02}, "minus_measured": {"static permittivity": 5.1, "electronic permittivity": 1.71}}, {"method": "r²SCAN", "program": "our DFT code", "structure_from": "r²SCAN+rVV10", "calculation": "the dielectric response", "values": {"electronic permittivity": 6.9}, "minus_measured": {"electronic permittivity": 1.59}, "vCPU_hours": 0.072, "longest_run": "Our DFT code, r²SCAN DFPT permittivity and Born charges with their ground state (3 atoms, 7×7×7 k-mesh, 8×8×8 k-mesh for the field's response in a reduced basis): 48 s on 4 vCPUs (Intel Xeon)", "time_is_shared_with": ["r²SCAN+rVV10"]}, {"method": "r²SCAN", "program": "our DFT code", "structure_from": "r²SCAN+D4", "calculation": "the dielectric response", "values": {"electronic permittivity": 6.91}, "minus_measured": {"electronic permittivity": 1.6}, "vCPU_hours": 0.091, "longest_run": "Our DFT code, r²SCAN DFPT permittivity and Born charges with their ground state (3 atoms, 7×7×7 k-mesh, 8×8×8 k-mesh for the field's response in a reduced basis): 48 s on 4 vCPUs (Intel Xeon)", "time_is_shared_with": ["r²SCAN+D4"]}, {"method": "r²SCAN with independent particles and r²SCAN's gap", "program": "our DFT code", "structure_from": "r²SCAN", "calculation": "an absorption spectrum", "values": {"electronic permittivity": 6.96}, "minus_measured": {"electronic permittivity": 1.65}, "vCPU_hours": 0.0089, "longest_run": "Our DFT code, r²SCAN single point with independent-particle optics (3 atoms, 432 k-points, 22 empty bands): 6 s on 4 vCPUs (Intel Xeon)"}, {"method": "r²SCAN with spin–orbit coupling, by independent particles and with the shift to HSE06's gap", "program": "our DFT code", "structure_from": "r²SCAN", "calculation": "an absorption spectrum with spin–orbit coupling", "values": {"electronic permittivity": 5.72}, "minus_measured": {"electronic permittivity": 0.41}, "vCPU_hours": 1.2, "longest_run": "Our DFT code, r²SCAN+SOC single point with independent-particle optics (3 atoms, 7×7×7 k-mesh, 42×42×42 k-mesh for the optics, 44 empty bands): 4.0 min on 16 vCPUs (Intel Xeon)"}, {"method": "r²SCAN+D3", "program": "our DFT code", "structure_from": "r²SCAN+D3", "calculation": "the dielectric response", "values": {"static permittivity": 27.7, "electronic permittivity": 6.91}, "minus_measured": {"static permittivity": 4.7, "electronic permittivity": 1.6}, "vCPU_hours": 0.12, "longest_run": "Our DFT code, r²SCAN+D3 DFPT Γ-point phonons, permittivity and Born charges with their ground state (3 atoms, 7×7×7 k-mesh, 8×8×8 k-mesh for the field's response in a reduced basis): 1.8 min on 4 vCPUs (Intel Xeon)"}, {"method": "r²SCAN+D4", "program": "our DFT code", "structure_from": "r²SCAN+D4", "calculation": "the dielectric response", "values": {"static permittivity": 28.0}, "minus_measured": {"static permittivity": 5.0}, "vCPU_hours": 0.091, "longest_run": "Our DFT code, r²SCAN DFPT permittivity and Born charges with their ground state (3 atoms, 7×7×7 k-mesh, 8×8×8 k-mesh for the field's response in a reduced basis): 48 s on 4 vCPUs (Intel Xeon)", "time_is_shared_with": ["r²SCAN"]}, {"method": "r²SCAN+rVV10", "program": "our DFT code", "structure_from": "r²SCAN+rVV10", "calculation": "the dielectric response", "values": {"static permittivity": 27.3}, "minus_measured": {"static permittivity": 4.3}, "vCPU_hours": 0.072, "longest_run": "Our DFT code, r²SCAN DFPT permittivity and Born charges with their ground state (3 atoms, 7×7×7 k-mesh, 8×8×8 k-mesh for the field's response in a reduced basis): 48 s on 4 vCPUs (Intel Xeon)", "time_is_shared_with": ["r²SCAN"]}, {"method": "r²SCAN, on the structure from r²SCAN", "program": "our DFT code", "structure_from": "r²SCAN", "calculation": "the electrons' response", "values": {"electronic permittivity": 6.93}, "minus_measured": {"electronic permittivity": 1.62}, "vCPU_hours": 0.08, "longest_run": "Our DFT code, r²SCAN DFPT permittivity and Born charges with their ground state (3 atoms, 7×7×7 k-mesh, 8×8×8 k-mesh for the field's response in a reduced basis): 68 s on 4 vCPUs (Intel Xeon)"}], "hybrid functionals": [{"method": "B3LYP", "program": "our DFT code", "structure_from": "B3LYP", "calculation": "the dielectric response", "values": {"static permittivity": 29.0, "electronic permittivity": 5.93}, "minus_measured": {"static permittivity": 6.0, "electronic permittivity": 0.62}, "vCPU_hours": 0.23, "longest_run": "Our DFT code, B3LYP DFPT Γ-point phonons with their ground state (3 atoms, 7×7×7 k-mesh): 38 s on 16 vCPUs (AMD EPYC)"}, {"method": "HSE06", "program": "our DFT code", "structure_from": "HSE06", "calculation": "the dielectric response", "values": {"static permittivity": 27.8, "electronic permittivity": 5.69}, "minus_measured": {"static permittivity": 4.8, "electronic permittivity": 0.38}, "vCPU_hours": 0.35, "longest_run": "Our DFT code, HSE06 DFPT Γ-point phonons with their ground state (3 atoms, 7×7×7 k-mesh): 42 s on 16 vCPUs (Intel Xeon)"}, {"method": "HSE06+D3", "program": "our DFT code", "structure_from": "HSE06+D3", "calculation": "the dielectric response", "values": {"static permittivity": 25.4, "electronic permittivity": 5.68}, "minus_measured": {"static permittivity": 2.4, "electronic permittivity": 0.37}, "vCPU_hours": 0.3, "longest_run": "Our DFT code, HSE06+D3 DFPT Γ-point phonons with their ground state (3 atoms, 7×7×7 k-mesh): 38 s on 16 vCPUs (Intel Xeon)"}, {"method": "HSE06, on the structure from r²SCAN", "program": "our DFT code", "structure_from": "r²SCAN", "calculation": "the electrons' response", "values": {"electronic permittivity": 5.73}, "minus_measured": {"electronic permittivity": 0.42}, "vCPU_hours": 0.058, "longest_run": "Our DFT code, HSE06 DFPT permittivity and Born charges with their ground state (3 atoms, 5×5×5 k-mesh): 8 s on 16 vCPUs (Intel Xeon)"}, {"method": "HSEsol", "program": "our DFT code", "structure_from": "HSEsol", "calculation": "the dielectric response", "values": {"static permittivity": 25.7, "electronic permittivity": 5.71}, "minus_measured": {"static permittivity": 2.7, "electronic permittivity": 0.4}, "vCPU_hours": 0.52, "longest_run": "Our DFT code, HSEsol DFPT Γ-point phonons with their ground state (3 atoms, 7×7×7 k-mesh): 71 s on 16 vCPUs (Intel Xeon)"}, {"method": "PBE0", "program": "our DFT code", "structure_from": "PBE0", "calculation": "the dielectric response", "values": {"static permittivity": 27.6, "electronic permittivity": 5.65}, "minus_measured": {"static permittivity": 4.6, "electronic permittivity": 0.34}, "vCPU_hours": 0.4, "longest_run": "Our DFT code, PBE0 DFPT Γ-point phonons with their ground state (3 atoms, 7×7×7 k-mesh): 67 s on 16 vCPUs (AMD EPYC)"}, {"method": "r²SCAN with independent particles and HSE06's gap", "program": "our DFT code", "structure_from": "r²SCAN", "calculation": "an absorption spectrum", "values": {"electronic permittivity": 5.74}, "minus_measured": {"electronic permittivity": 0.43}, "vCPU_hours": 0.057, "longest_run": "Our DFT code, r²SCAN single point with independent-particle optics (3 atoms, 432 k-points, 22 empty bands): 17 s on 4 vCPUs (Intel Xeon)"}, {"method": "r²SCAN0", "program": "our DFT code", "structure_from": "r²SCAN0", "calculation": "the dielectric response", "values": {"static permittivity": 26.4, "electronic permittivity": 5.34}, "minus_measured": {"static permittivity": 3.4, "electronic permittivity": 0.03}, "vCPU_hours": 0.28, "longest_run": "Our DFT code, r²SCAN0 DFPT Γ-point phonons with their ground state (3 atoms, 7×7×7 k-mesh): 31 s on 16 vCPUs (AMD EPYC)"}, {"method": "r²SCANh", "program": "our DFT code", "structure_from": "r²SCANh", "calculation": "the dielectric response", "values": {"static permittivity": 27.5, "electronic permittivity": 6.14}, "minus_measured": {"static permittivity": 4.5, "electronic permittivity": 0.83}, "vCPU_hours": 0.36, "longest_run": "Our DFT code, r²SCANh DFPT Γ-point phonons with their ground state (3 atoms, 7×7×7 k-mesh): 70 s on 16 vCPUs (Intel Xeon)"}], "GW and the Bethe–Salpeter equation": [{"method": "r²SCAN with independent particles and G₀W₀'s gap", "program": "our DFT code", "structure_from": "r²SCAN", "calculation": "an absorption spectrum", "values": {"electronic permittivity": 5.96}, "minus_measured": {"electronic permittivity": 0.65}, "vCPU_hours": 0.17, "longest_run": "Our DFT code, G₀W₀@r²SCAN quasiparticle energies with their ground state (3 atoms, 128 k-points, 103 bands, 100 eV screening cutoff): 84 s on 4 vCPUs (Intel Xeon)", "notes_on_the_results": {"notes": ["The compact f levels of Ce converge very slowly with the basis in GW, so where they form a band edge, the gap rests on our DFT code's correction for that basis, and may be off by a few tenths of an eV."]}}]}}